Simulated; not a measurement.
{"formula": "Cu2CdGeS4", "space_group": "Pmn2_1", "property": "cell", "units": {"volume": "Å³ per atom", "a": "Å", "b": "Å", "c": "Å"}, "notes": ["The measured volume is a single paper's, mostly at room temperature, and other papers' can differ from it by 1 or 2%.", "A calculated cell leaves out zero-point and thermal expansion, unless its method names them.", "The starting structure is a measured one from the Crystallography Open Database, with 16 atoms in the primitive cell.", "A method without structure_from relaxed the crystal itself. Its time sums all of its runs on this crystal, with any search of magnetic orders. A method with structure_from starts from that ground state, whose runs its time leaves out, and so does one with relaxed_again_from, which then relaxes the crystal by its own method. Runs on elements and free atoms, which many crystals share, are mostly left out too. Machines differ, so like runs' times can differ severalfold. K-points are counted before symmetry."], "measured": [{"quantity": "volume", "value": 19.85, "conditions": "at an unlisted temperature", "source": "Parthé et al., Acta Crystallographica B 25, 1164, 1969; COD 2107119"}, {"quantity": "a", "value": 7.692, "conditions": "at an unlisted temperature", "source": "Parthé et al., Acta Crystallographica B 25, 1164, 1969; COD 2107119"}, {"quantity": "b", "value": 6.555, "conditions": "at an unlisted temperature", "source": "Parthé et al., Acta Crystallographica B 25, 1164, 1969; COD 2107119"}, {"quantity": "c", "value": 6.299, "conditions": "at an unlisted temperature", "source": "Parthé et al., Acta Crystallographica B 25, 1164, 1969; COD 2107119"}], "calculated": {"the local density approximation": [{"method": "LDA", "program": "our DFT code", "values": {"volume": 18.73, "a": 7.548, "b": 6.423, "c": 6.182}, "minus_measured": {"volume": -1.12, "a": -0.144, "b": -0.132, "c": -0.117}, "volume_above_measured_percent": -5.6, "vCPU_hours": 0.2, "longest_run": "Our DFT code, LDA single point (16 atoms, 192 k-points): 25 s on 4 vCPUs (AMD EPYC)"}], "GGAs": [{"method": "AM05", "program": "VASP 6.6.1", "values": {"volume": 19.47, "a": 7.651, "b": 6.511, "c": 6.254}, "minus_measured": {"volume": -0.38, "a": -0.041, "b": -0.044, "c": -0.045}, "volume_above_measured_percent": -1.9}, {"method": "BLYP", "program": "our DFT code", "values": {"volume": 21.79, "a": 7.93, "b": 6.777, "c": 6.486}, "minus_measured": {"volume": 1.94, "a": 0.238, "b": 0.222, "c": 0.187}, "volume_above_measured_percent": 9.8, "vCPU_hours": 0.37, "longest_run": "Our DFT code, BLYP single point (16 atoms, 280 k-points): 38 s on 4 vCPUs (AMD EPYC)"}, {"method": "PBE", "program": "VASP 6.6.1", "values": {"volume": 20.41, "a": 7.772, "b": 6.616, "c": 6.352}, "minus_measured": {"volume": 0.56, "a": 0.08, "b": 0.061, "c": 0.053}, "volume_above_measured_percent": 2.8}, {"method": "PBE", "program": "our DFT code", "values": {"volume": 20.39, "a": 7.769, "b": 6.613, "c": 6.35}, "minus_measured": {"volume": 0.54, "a": 0.077, "b": 0.058, "c": 0.051}, "volume_above_measured_percent": 2.7, "vCPU_hours": 0.23, "longest_run": "Our DFT code, PBE single point (16 atoms, 128 k-points): 27 s on 4 vCPUs (AMD EPYC)"}, {"method": "PBEsol", "program": "our DFT code", "values": {"volume": 19.35, "a": 7.634, "b": 6.493, "c": 6.245}, "minus_measured": {"volume": -0.5, "a": -0.058, "b": -0.062, "c": -0.054}, "volume_above_measured_percent": -2.5, "vCPU_hours": 0.2, "longest_run": "Our DFT code, PBEsol relaxation (16 atoms, 72 k-points, 5 steps): 34 s on 4 vCPUs (AMD EPYC)"}, {"method": "PBEsol", "program": "VASP 6.6.1", "values": {"volume": 19.37, "a": 7.639, "b": 6.492, "c": 6.25}, "minus_measured": {"volume": -0.48, "a": -0.053, "b": -0.063, "c": -0.049}, "volume_above_measured_percent": -2.4}, {"method": "revPBE", "program": "our DFT code", "values": {"volume": 20.97, "a": 7.841, "b": 6.681, "c": 6.404}, "minus_measured": {"volume": 1.12, "a": 0.149, "b": 0.126, "c": 0.105}, "volume_above_measured_percent": 5.6, "vCPU_hours": 0.28, "longest_run": "Our DFT code, revPBE single point with band energies (16 atoms, 72 k-points, bands at 12 k-points): 35 s on 4 vCPUs (AMD EPYC)"}, {"method": "RPBE", "program": "our DFT code", "values": {"volume": 21.2, "a": 7.868, "b": 6.708, "c": 6.425}, "minus_measured": {"volume": 1.35, "a": 0.176, "b": 0.153, "c": 0.126}, "volume_above_measured_percent": 6.8, "vCPU_hours": 0.26, "longest_run": "Our DFT code, RPBE single point with band energies (16 atoms, 72 k-points, bands at 12 k-points): 35 s on 4 vCPUs (AMD EPYC)"}], "GGAs with dispersion forces": [{"method": "BEEF-vdW", "program": "VASP 6.6.1", "values": {"volume": 20.88, "a": 7.829, "b": 6.666, "c": 6.402}, "minus_measured": {"volume": 1.03, "a": 0.137, "b": 0.111, "c": 0.103}, "volume_above_measured_percent": 5.2}, {"method": "optB86b-vdW", "program": "VASP 6.6.1", "values": {"volume": 19.93, "a": 7.712, "b": 6.55, "c": 6.311}, "minus_measured": {"volume": 0.08, "a": 0.02, "b": -0.005, "c": 0.012}, "volume_above_measured_percent": 0.4}, {"method": "optB88-vdW", "program": "VASP 6.6.1", "values": {"volume": 20.35, "a": 7.764, "b": 6.601, "c": 6.354}, "minus_measured": {"volume": 0.5, "a": 0.072, "b": 0.046, "c": 0.055}, "volume_above_measured_percent": 2.5}, {"method": "PBE+D3", "program": "our DFT code", "values": {"volume": 19.57, "a": 7.665, "b": 6.509, "c": 6.278}, "minus_measured": {"volume": -0.28, "a": -0.027, "b": -0.046, "c": -0.021}, "volume_above_measured_percent": -1.4, "vCPU_hours": 0.33, "longest_run": "Our DFT code, PBE+D3 single point with band energies (16 atoms, 72 k-points, bands at 95 k-points): 50 s on 16 vCPUs (Intel Xeon)"}, {"method": "rev-vdW-DF2", "program": "VASP 6.6.1", "values": {"volume": 20.02, "a": 7.722, "b": 6.562, "c": 6.32}, "minus_measured": {"volume": 0.17, "a": 0.03, "b": 0.007, "c": 0.021}, "volume_above_measured_percent": 0.8}, {"method": "revPBE+D3", "program": "our DFT code", "values": {"volume": 19.27, "a": 7.627, "b": 6.458, "c": 6.258}, "minus_measured": {"volume": -0.58, "a": -0.065, "b": -0.097, "c": -0.041}, "volume_above_measured_percent": -2.9, "vCPU_hours": 0.35, "longest_run": "Our DFT code, revPBE+D3 single point with band energies (16 atoms, 72 k-points, bands at 95 k-points): 52 s on 16 vCPUs (Intel Xeon)"}, {"method": "rVV10", "program": "VASP 6.6.1", "values": {"volume": 20.68, "a": 7.806, "b": 6.637, "c": 6.388}, "minus_measured": {"volume": 0.83, "a": 0.114, "b": 0.082, "c": 0.089}, "volume_above_measured_percent": 4.2}, {"method": "vdW-DF-cx", "program": "VASP 6.6.1", "values": {"volume": 19.6, "a": 7.672, "b": 6.51, "c": 6.278}, "minus_measured": {"volume": -0.25, "a": -0.02, "b": -0.045, "c": -0.021}, "volume_above_measured_percent": -1.3}, {"method": "vdW-DF2", "program": "VASP 6.6.1", "values": {"volume": 22.41, "a": 8.003, "b": 6.83, "c": 6.559}, "minus_measured": {"volume": 2.56, "a": 0.311, "b": 0.275, "c": 0.26}, "volume_above_measured_percent": 12.9}, {"method": "vdW-DF3-opt2", "program": "VASP 6.6.1", "values": {"volume": 19.9, "a": 7.708, "b": 6.549, "c": 6.309}, "minus_measured": {"volume": 0.05, "a": 0.016, "b": -0.006, "c": 0.01}, "volume_above_measured_percent": 0.3}], "meta-GGAs": [{"method": "LAK", "program": "VASP 6.6.1", "values": {"volume": 20.85, "a": 7.827, "b": 6.663, "c": 6.397}, "minus_measured": {"volume": 1.0, "a": 0.135, "b": 0.108, "c": 0.098}, "volume_above_measured_percent": 5.0}, {"method": "MS2", "program": "VASP 6.6.1", "values": {"volume": 19.72, "a": 7.691, "b": 6.526, "c": 6.288}, "minus_measured": {"volume": -0.13, "a": -0.001, "b": -0.029, "c": -0.011}, "volume_above_measured_percent": -0.6}, {"method": "OFR2", "program": "VASP 6.6.1", "values": {"volume": 19.49, "a": 7.657, "b": 6.503, "c": 6.263}, "minus_measured": {"volume": -0.36, "a": -0.035, "b": -0.052, "c": -0.036}, "volume_above_measured_percent": -1.8}, {"method": "revTPSS", "program": "VASP 6.6.1", "values": {"volume": 19.89, "a": 7.722, "b": 6.542, "c": 6.3}, "minus_measured": {"volume": 0.04, "a": 0.03, "b": -0.013, "c": 0.001}, "volume_above_measured_percent": 0.2}, {"method": "r²SCAN", "program": "our DFT code", "values": {"volume": 19.79, "a": 7.698, "b": 6.536, "c": 6.293}, "minus_measured": {"volume": -0.06, "a": 0.006, "b": -0.019, "c": -0.006}, "volume_above_measured_percent": -0.3, "vCPU_hours": 0.22, "longest_run": "Our DFT code, r²SCAN single point (16 atoms, 128 k-points): 46 s on 4 vCPUs (Intel Xeon 6975P-C)"}, {"method": "r²SCAN", "program": "VASP 6.6.1", "values": {"volume": 19.77, "a": 7.695, "b": 6.536, "c": 6.291}, "minus_measured": {"volume": -0.08, "a": 0.003, "b": -0.019, "c": -0.008}, "volume_above_measured_percent": -0.4}, {"method": "r²SCAN", "program": "ABINIT 10.8.3", "values": {"volume": 19.86, "a": 7.707, "b": 6.545, "c": 6.299}, "minus_measured": {"volume": 0.01, "a": 0.015, "b": -0.01, "c": 0.0}, "volume_above_measured_percent": 0.0}, {"method": "r²SCAN+D3", "program": "our DFT code", "values": {"volume": 19.46, "a": 7.656, "b": 6.495, "c": 6.261}, "minus_measured": {"volume": -0.39, "a": -0.036, "b": -0.06, "c": -0.038}, "volume_above_measured_percent": -2.0, "vCPU_hours": 0.29, "longest_run": "Our DFT code, r²SCAN+D3 single point with band energies (16 atoms, 72 k-points, bands at 4 k-points): 36 s on 4 vCPUs (AMD EPYC)"}, {"method": "r²SCAN+D4", "program": "our DFT code", "values": {"volume": 19.54, "a": 7.667, "b": 6.506, "c": 6.269}, "minus_measured": {"volume": -0.31, "a": -0.025, "b": -0.049, "c": -0.03}, "volume_above_measured_percent": -1.5, "vCPU_hours": 0.34, "longest_run": "Our DFT code, r²SCAN+D4 single point with band energies (16 atoms, 72 k-points, bands at 95 k-points): 44 s on 16 vCPUs (Intel Xeon)"}, {"method": "r²SCAN+rVV10", "program": "our DFT code", "values": {"volume": 19.53, "a": 7.665, "b": 6.502, "c": 6.271}, "minus_measured": {"volume": -0.32, "a": -0.027, "b": -0.053, "c": -0.028}, "volume_above_measured_percent": -1.6, "vCPU_hours": 0.6, "longest_run": "Our DFT code, r²SCAN+rVV10 single point with band energies (16 atoms, 72 k-points, bands at 95 k-points): 90 s on 16 vCPUs (Intel Xeon)"}, {"method": "r²SCAN-L", "program": "VASP 6.6.1", "values": {"volume": 19.98, "a": 7.723, "b": 6.56, "c": 6.311}, "minus_measured": {"volume": 0.13, "a": 0.031, "b": 0.005, "c": 0.012}, "volume_above_measured_percent": 0.7}, {"method": "SCAN", "program": "VASP 6.6.1", "values": {"volume": 19.69, "a": 7.681, "b": 6.529, "c": 6.281}, "minus_measured": {"volume": -0.16, "a": -0.011, "b": -0.026, "c": -0.018}, "volume_above_measured_percent": -0.8}], "hybrid functionals": [{"method": "B3LYP", "program": "our DFT code", "values": {"volume": 21.19, "a": 7.856, "b": 6.715, "c": 6.427}, "minus_measured": {"volume": 1.34, "a": 0.164, "b": 0.16, "c": 0.128}, "volume_above_measured_percent": 6.8, "vCPU_hours": 4.0, "longest_run": "Our DFT code, B3LYP single point (16 atoms, 36 k-points, spin-polarised): 4.5 min on 16 vCPUs (Intel Xeon)"}, {"method": "HSE06", "program": "our DFT code", "values": {"volume": 20.15, "a": 7.74, "b": 6.588, "c": 6.323}, "minus_measured": {"volume": 0.3, "a": 0.048, "b": 0.033, "c": 0.024}, "volume_above_measured_percent": 1.5, "vCPU_hours": 3.6, "longest_run": "Our DFT code, HSE06 single point (16 atoms, 36 k-points, spin-polarised): 5.8 min on 16 vCPUs (Intel Xeon)"}, {"method": "HSE06+D3", "program": "our DFT code", "values": {"volume": 19.29, "a": 7.632, "b": 6.476, "c": 6.244}, "minus_measured": {"volume": -0.56, "a": -0.06, "b": -0.079, "c": -0.055}, "volume_above_measured_percent": -2.8, "vCPU_hours": 3.4, "longest_run": "Our DFT code, HSE06+D3 single point (16 atoms, 36 k-points, spin-polarised): 4.6 min on 16 vCPUs (AMD EPYC)"}, {"method": "HSEsol", "program": "our DFT code", "values": {"volume": 19.41, "a": 7.648, "b": 6.498, "c": 6.248}, "minus_measured": {"volume": -0.44, "a": -0.044, "b": -0.057, "c": -0.051}, "volume_above_measured_percent": -2.2, "vCPU_hours": 7.3, "longest_run": "Our DFT code, HSEsol relaxation (16 atoms, 36 k-points, 4 steps): 9.7 min on 16 vCPUs (Intel Xeon)"}, {"method": "PBE0", "program": "our DFT code", "values": {"volume": 20.1, "a": 7.734, "b": 6.582, "c": 6.319}, "minus_measured": {"volume": 0.25, "a": 0.042, "b": 0.027, "c": 0.02}, "volume_above_measured_percent": 1.3, "vCPU_hours": 3.5, "longest_run": "Our DFT code, PBE0 single point (16 atoms, 36 k-points, spin-polarised): 5.2 min on 16 vCPUs (Intel Xeon)"}, {"method": "r²SCAN0", "program": "our DFT code", "values": {"volume": 19.84, "a": 7.705, "b": 6.547, "c": 6.293}, "minus_measured": {"volume": -0.01, "a": 0.013, "b": -0.008, "c": -0.006}, "volume_above_measured_percent": 0.0, "vCPU_hours": 7.6, "longest_run": "Our DFT code, r²SCAN0 single point (16 atoms, 36 k-points, spin-polarised): 13 min on 16 vCPUs (Intel Xeon)"}, {"method": "r²SCANh", "program": "our DFT code", "values": {"volume": 19.78, "a": 7.701, "b": 6.535, "c": 6.29}, "minus_measured": {"volume": -0.07, "a": 0.009, "b": -0.02, "c": -0.009}, "volume_above_measured_percent": -0.3, "vCPU_hours": 4.0, "longest_run": "Our DFT code, r²SCANh single point (16 atoms, 36 k-points): 3.8 min on 16 vCPUs (Intel Xeon)"}]}}